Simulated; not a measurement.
{"formula": "CdCr2Se4", "space_group": "Fd-3m", "property": "cell", "units": {"volume": "Å³ per atom", "a": "Å"}, "notes": ["The measured volume is a single paper's, mostly at room temperature, and other papers' can differ from it by 1 or 2%.", "A calculated cell leaves out zero-point and thermal expansion, unless its method names them.", "The starting structure is a measured one from the Crystallography Open Database, with 14 atoms in the primitive cell.", "The ground states with a U are in PBE+U (U = 2.8 eV on Cr).", "Each ground state has the lowest of a few collinear magnetic orders, which needn't be the real crystal's.", "A method without structure_from relaxed the crystal itself. Its time sums all of its runs on this crystal, with any search of magnetic orders. A method with structure_from starts from that ground state, whose runs its time leaves out, and so does one with relaxed_again_from, which then relaxes the crystal by its own method. Runs on elements and free atoms, which many crystals share, are mostly left out too. Machines differ, so like runs' times can differ severalfold. K-points are counted before symmetry."], "caution": "Some of these results are doubtful; see the notes after them.", "measured": [{"quantity": "volume", "value": 22.12, "conditions": "at an unlisted temperature", "source": "Raccah et al., Journal of Applied Physics, 1966; COD 9012053"}, {"quantity": "a", "value": 10.74, "conditions": "at an unlisted temperature", "source": "Raccah et al., Journal of Applied Physics, 1966; COD 9012053"}], "calculated": {"the local density approximation": [{"method": "LDA", "program": "our DFT code", "notes": ["The ground state's runs didn't search the filling of the open d or f shell, so a state of lower energy, perhaps with a gap, may have been missed."], "values": {"volume": 20.99, "a": 10.553}, "minus_measured": {"volume": -1.13, "a": -0.187}, "volume_above_measured_percent": -5.1, "magnetic_order": "ferromagnetic", "vCPU_hours": 2.1, "longest_run": "Our DFT code, LDA single point (28 atoms, 64 k-points, spin-polarised, light settings): 4.1 min on 4 vCPUs (Intel Xeon)"}], "GGAs": [{"method": "AM05", "program": "VASP 6.6.1", "values": {"volume": 21.88, "a": 10.701}, "minus_measured": {"volume": -0.24, "a": -0.039}, "volume_above_measured_percent": -1.1, "magnetic_order": "ferromagnetic"}, {"method": "BLYP", "program": "our DFT code", "values": {"volume": 24.23, "a": 11.071}, "minus_measured": {"volume": 2.11, "a": 0.331}, "volume_above_measured_percent": 9.5, "magnetic_order": "ferromagnetic", "vCPU_hours": 1.4, "longest_run": "Our DFT code, BLYP single point (28 atoms, 32 k-points, spin-polarised, light settings): 4.8 min on 4 vCPUs (Intel Xeon)"}, {"method": "PBE", "program": "VASP 6.6.1", "values": {"volume": 22.89, "a": 10.863}, "minus_measured": {"volume": 0.77, "a": 0.123}, "volume_above_measured_percent": 3.5, "magnetic_order": "ferromagnetic"}, {"method": "PBE", "program": "our DFT code", "values": {"volume": 22.86, "a": 10.858}, "minus_measured": {"volume": 0.74, "a": 0.118}, "volume_above_measured_percent": 3.3, "magnetic_order": "ferromagnetic", "vCPU_hours": 1.1, "longest_run": "Our DFT code, PBE single point (28 atoms, 32 k-points, spin-polarised, light settings): 1.7 min on 4 vCPUs (AMD EPYC)"}, {"method": "PBEsol", "program": "our DFT code", "values": {"volume": 21.73, "a": 10.676}, "minus_measured": {"volume": -0.39, "a": -0.064}, "volume_above_measured_percent": -1.8, "magnetic_order": "ferromagnetic", "vCPU_hours": 2.0, "longest_run": "Our DFT code, PBEsol relaxation (28 atoms, 32 k-points, spin-polarised, 4 steps): 2.4 min on 16 vCPUs (Intel Xeon)"}, {"method": "PBEsol", "program": "VASP 6.6.1", "values": {"volume": 21.78, "a": 10.685}, "minus_measured": {"volume": -0.34, "a": -0.055}, "volume_above_measured_percent": -1.5, "magnetic_order": "ferromagnetic"}, {"method": "revPBE", "program": "our DFT code", "values": {"volume": 23.48, "a": 10.955}, "minus_measured": {"volume": 1.36, "a": 0.215}, "volume_above_measured_percent": 6.1, "magnetic_order": "ferromagnetic", "vCPU_hours": 3.0, "longest_run": "Our DFT code, revPBE relaxation (28 atoms, 64 k-points, spin-polarised, 4 steps): 7.0 min on 16 vCPUs (Intel Xeon)"}, {"method": "RPBE", "program": "our DFT code", "values": {"volume": 23.71, "a": 10.992}, "minus_measured": {"volume": 1.59, "a": 0.252}, "volume_above_measured_percent": 7.2, "magnetic_order": "ferromagnetic", "vCPU_hours": 3.8, "longest_run": "Our DFT code, RPBE relaxation (28 atoms, 64 k-points, spin-polarised, 5 steps): 8.6 min on 16 vCPUs (Intel Xeon)"}, {"method": "PBEsol, at 300 K with vibrations, on the crystal relaxed again in that", "program": "Our DFT code; the learned potential PET-OMat", "relaxed_again_from": "r²SCAN", "calculation": "quasi-harmonic phonons", "magnetic_order_of_its_ground_state": "ferromagnetic", "notes": ["Learned potentials only chose its wavevectors and screened its stability."], "values": {"volume": 21.92}, "details": {"volume": "and 21.73 without them"}, "minus_measured": {"volume": -0.2}, "vCPU_hours": 115, "longest_run": "Our DFT code, PBEsol single point (56 atoms, 3×3×3 k-mesh, spin-polarised): 21 min on 16 vCPUs (Intel Xeon)"}], "GGAs with dispersion forces": [{"method": "BEEF-vdW", "program": "VASP 6.6.1", "values": {"volume": 23.5, "a": 10.959}, "minus_measured": {"volume": 1.38, "a": 0.219}, "volume_above_measured_percent": 6.2, "magnetic_order": "ferromagnetic"}, {"method": "optB86b-vdW", "program": "VASP 6.6.1", "values": {"volume": 22.37, "a": 10.78}, "minus_measured": {"volume": 0.25, "a": 0.04}, "volume_above_measured_percent": 1.1, "magnetic_order": "ferromagnetic"}, {"method": "optB88-vdW", "program": "VASP 6.6.1", "values": {"volume": 22.8, "a": 10.848}, "minus_measured": {"volume": 0.68, "a": 0.108}, "volume_above_measured_percent": 3.0, "magnetic_order": "ferromagnetic"}, {"method": "PBE+D3", "program": "our DFT code", "caution": "Some of these results are doubtful; see the notes after them.", "values": {"volume": 21.87, "a": 10.699}, "minus_measured": {"volume": -0.25, "a": -0.041}, "volume_above_measured_percent": -1.1, "magnetic_order": "ferromagnetic", "vCPU_hours": 0.76, "longest_run": "Our DFT code, PBE+D3 single point (28 atoms, 64 k-points, spin-polarised): 55 s on 16 vCPUs (AMD EPYC)"}, {"method": "rev-vdW-DF2", "program": "VASP 6.6.1", "values": {"volume": 22.42, "a": 10.787}, "minus_measured": {"volume": 0.3, "a": 0.047}, "volume_above_measured_percent": 1.3, "magnetic_order": "ferromagnetic"}, {"method": "revPBE+D3", "program": "our DFT code", "caution": "Some of these results are doubtful; see the notes after them.", "values": {"volume": 21.49, "a": 10.637}, "minus_measured": {"volume": -0.63, "a": -0.103}, "volume_above_measured_percent": -2.8, "magnetic_order": "ferromagnetic", "vCPU_hours": 1.5, "longest_run": "Our DFT code, revPBE+D3 relaxation (28 atoms, 32 k-points, spin-polarised, 4 steps): 2.5 min on 16 vCPUs (Intel Xeon)"}, {"method": "rVV10", "program": "VASP 6.6.1", "values": {"volume": 23.29, "a": 10.926}, "minus_measured": {"volume": 1.17, "a": 0.186}, "volume_above_measured_percent": 5.3, "magnetic_order": "ferromagnetic"}, {"method": "vdW-DF-cx", "program": "VASP 6.6.1", "values": {"volume": 22.06, "a": 10.73}, "minus_measured": {"volume": -0.06, "a": -0.01}, "volume_above_measured_percent": -0.3, "magnetic_order": "ferromagnetic"}, {"method": "vdW-DF2", "program": "VASP 6.6.1", "values": {"volume": 24.88, "a": 11.169}, "minus_measured": {"volume": 2.76, "a": 0.429}, "volume_above_measured_percent": 12.5, "magnetic_order": "ferromagnetic"}, {"method": "vdW-DF3-opt2", "program": "VASP 6.6.1", "values": {"volume": 22.28, "a": 10.766}, "minus_measured": {"volume": 0.16, "a": 0.026}, "volume_above_measured_percent": 0.7, "magnetic_order": "ferromagnetic"}], "meta-GGAs": [{"method": "LAK", "program": "VASP 6.6.1", "values": {"volume": 23.62, "a": 10.977}, "minus_measured": {"volume": 1.5, "a": 0.237}, "volume_above_measured_percent": 6.8, "magnetic_order": "ferromagnetic"}, {"method": "MS2", "program": "VASP 6.6.1", "values": {"volume": 22.29, "a": 10.768}, "minus_measured": {"volume": 0.17, "a": 0.028}, "volume_above_measured_percent": 0.8, "magnetic_order": "ferromagnetic"}, {"method": "OFR2", "program": "VASP 6.6.1", "values": {"volume": 21.93, "a": 10.708}, "minus_measured": {"volume": -0.19, "a": -0.032}, "volume_above_measured_percent": -0.9, "magnetic_order": "ferromagnetic"}, {"method": "revTPSS", "program": "VASP 6.6.1", "values": {"volume": 22.33, "a": 10.773}, "minus_measured": {"volume": 0.21, "a": 0.033}, "volume_above_measured_percent": 0.9, "magnetic_order": "ferromagnetic"}, {"method": "r²SCAN", "program": "our DFT code", "values": {"volume": 22.56, "a": 10.81}, "minus_measured": {"volume": 0.44, "a": 0.07}, "volume_above_measured_percent": 2.0, "magnetic_order": "ferromagnetic", "vCPU_hours": 5.4, "longest_run": "Our DFT code, r²SCAN relaxation (28 atoms, 64 k-points, spin-polarised, 5 steps): 11 min on 16 vCPUs (Intel Xeon)"}, {"method": "r²SCAN", "program": "VASP 6.6.1", "values": {"volume": 22.53, "a": 10.806}, "minus_measured": {"volume": 0.41, "a": 0.066}, "volume_above_measured_percent": 1.8, "magnetic_order": "ferromagnetic"}, {"method": "r²SCAN+D3", "program": "our DFT code", "caution": "Some of these results are doubtful; see the notes after them.", "values": {"volume": 22.14, "a": 10.743}, "minus_measured": {"volume": 0.02, "a": 0.003}, "volume_above_measured_percent": 0.1, "magnetic_order": "ferromagnetic", "vCPU_hours": 2.1, "longest_run": "Our DFT code, r²SCAN+D3 single point (28 atoms, 32 k-points, spin-polarised, light settings): 3.2 min on 4 vCPUs (Intel Xeon)"}, {"method": "r²SCAN+D4", "program": "our DFT code", "values": {"volume": 22.27, "a": 10.764}, "minus_measured": {"volume": 0.15, "a": 0.024}, "volume_above_measured_percent": 0.7, "magnetic_order": "ferromagnetic", "vCPU_hours": 3.0, "longest_run": "Our DFT code, r²SCAN+D4 relaxation (28 atoms, 64 k-points, spin-polarised, 4 steps): 5.9 min on 16 vCPUs (Intel Xeon)"}, {"method": "r²SCAN+rVV10", "program": "our DFT code", "values": {"volume": 22.25, "a": 10.761}, "minus_measured": {"volume": 0.13, "a": 0.021}, "volume_above_measured_percent": 0.6, "magnetic_order": "ferromagnetic", "vCPU_hours": 3.4, "longest_run": "Our DFT code, r²SCAN+rVV10 relaxation (28 atoms, 64 k-points, spin-polarised, 4 steps): 7.7 min on 16 vCPUs (Intel Xeon)"}, {"method": "SCAN", "program": "VASP 6.6.1", "values": {"volume": 22.38, "a": 10.781}, "minus_measured": {"volume": 0.26, "a": 0.041}, "volume_above_measured_percent": 1.1, "magnetic_order": "ferromagnetic"}, {"method": "r²SCAN, at 300 K with vibrations", "program": "Our DFT code; the learned potential PET-OMat", "structure_from": "r²SCAN", "calculation": "quasi-harmonic phonons", "magnetic_order_of_its_ground_state": "ferromagnetic", "notes": ["Learned potentials only chose its wavevectors and screened its stability."], "values": {"volume": 22.76}, "details": {"volume": "and 22.56 without them"}, "minus_measured": {"volume": 0.64}, "vCPU_hours": 401, "longest_run": "Our DFT code, r²SCAN single point (56 atoms, 48 k-points, spin-polarised): 1.7 h on 16 vCPUs (AMD EPYC)"}], "functionals with a Hubbard U": [{"method": "PBE+U", "program": "our DFT code", "values": {"volume": 23.44, "a": 10.949}, "minus_measured": {"volume": 1.32, "a": 0.209}, "volume_above_measured_percent": 5.9, "magnetic_order": "ferromagnetic", "vCPU_hours": 1.7, "longest_run": "Our DFT code, PBE+U single point (28 atoms, 32 k-points, spin-polarised, light settings): 2.6 min on 4 vCPUs (Intel Xeon)"}], "hybrid functionals": [{"method": "B3LYP", "program": "our DFT code", "values": {"volume": 23.6, "a": 10.974}, "minus_measured": {"volume": 1.48, "a": 0.234}, "volume_above_measured_percent": 6.7, "magnetic_order": "ferromagnetic", "vCPU_hours": 25, "longest_run": "Our DFT code, B3LYP relaxation (28 atoms, 16 k-points, spin-polarised, 5 steps): 15 min on 32 vCPUs (Intel Xeon)"}, {"method": "HSE06", "program": "our DFT code", "values": {"volume": 22.56, "a": 10.81}, "minus_measured": {"volume": 0.44, "a": 0.07}, "volume_above_measured_percent": 2.0, "magnetic_order": "ferromagnetic", "vCPU_hours": 32, "longest_run": "Our DFT code, HSE06 relaxation (28 atoms, 16 k-points, spin-polarised, 4 steps): 24 min on 32 vCPUs (Intel Xeon)"}, {"method": "HSE06+D3", "program": "our DFT code", "caution": "Some of these results are doubtful; see the notes after them.", "values": {"volume": 21.49, "a": 10.636}, "minus_measured": {"volume": -0.63, "a": -0.104}, "volume_above_measured_percent": -2.9, "magnetic_order": "ferromagnetic", "vCPU_hours": 30, "longest_run": "Our DFT code, HSE06+D3 relaxation (28 atoms, 16 k-points, spin-polarised, 5 steps): 22 min on 32 vCPUs (Intel Xeon)"}, {"method": "HSEsol", "program": "our DFT code", "values": {"volume": 21.84, "a": 10.693}, "minus_measured": {"volume": -0.28, "a": -0.047}, "volume_above_measured_percent": -1.3, "magnetic_order": "ferromagnetic", "vCPU_hours": 28, "longest_run": "Our DFT code, HSEsol relaxation (28 atoms, 16 k-points, spin-polarised, 4 steps): 24 min on 32 vCPUs (Intel Xeon)"}, {"method": "PBE0", "program": "our DFT code", "values": {"volume": 22.53, "a": 10.805}, "minus_measured": {"volume": 0.41, "a": 0.065}, "volume_above_measured_percent": 1.8, "magnetic_order": "ferromagnetic", "vCPU_hours": 24, "longest_run": "Our DFT code, PBE0 relaxation (28 atoms, 16 k-points, spin-polarised, 4 steps): 14 min on 32 vCPUs (AMD EPYC)"}, {"method": "r²SCAN0", "program": "our DFT code", "values": {"volume": 22.42, "a": 10.788}, "minus_measured": {"volume": 0.3, "a": 0.048}, "volume_above_measured_percent": 1.3, "magnetic_order": "ferromagnetic", "vCPU_hours": 23, "longest_run": "Our DFT code, r²SCAN0 relaxation (28 atoms, 16 k-points, spin-polarised, 4 steps): 12 min on 32 vCPUs (AMD EPYC)"}, {"method": "r²SCANh", "program": "our DFT code", "values": {"volume": 22.5, "a": 10.801}, "minus_measured": {"volume": 0.38, "a": 0.061}, "volume_above_measured_percent": 1.7, "magnetic_order": "ferromagnetic", "vCPU_hours": 20, "longest_run": "Our DFT code, r²SCAN relaxation (28 atoms, 64 k-points, spin-polarised, 5 steps): 11 min on 16 vCPUs (Intel Xeon)"}]}, "without_a_value": [{"methods": ["r²SCAN in ABINIT"], "why": "Our set-up doesn't run it."}, {"methods": ["r²SCAN-L in VASP"], "why": "It gave no result. The electrons settled in another state when the bands were calculated."}, {"methods": ["AFQMC on the volume, on r²SCAN in our DFT code"], "why": "Our set-up doesn't run it: As it's set up here, AFQMC walks closed shells at one k-point, so it takes only an insulator without moments, and this crystal isn't one."}], "notes_on_the_results": {"notes_on_several_methods": [{"methods": ["PBE+D3", "revPBE+D3", "r²SCAN+D3", "HSE06+D3"], "note": "D3's coefficients change steeply with this crystal's size, which may have given it a false cell, energy, modulus or magnetic order."}]}}